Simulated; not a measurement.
{"formula": "TmTe", "space_group": "Fm-3m", "property": "magnetic order and moments", "units": {}, "notes": ["A real order can be non-collinear, or repeat over a longer distance than any of the few arrangements that are calculated.", "A calculated order is given here only by its sort, so an antiferromagnetic one may have another pattern than the measured one.", "The measured volume is a single paper's, mostly at room temperature, and other papers' can differ from it by 1 or 2%.", "The starting structure is a measured one from the Crystallography Open Database, with 2 atoms in the primitive cell.", "Its ground states have the 4f electrons of Tm in the valence, without multiplets, so a moment is a spin moment alone. The real Tm²⁺ ion also has a larger orbital moment.", "The ground states with a U are in r²SCAN+U (U = 5 eV on Tm), LDA+U (U = 5 eV on Tm), PBE+U (U = 5 eV on Tm) and PBEsol+U (U = 5 eV on Tm).", "Each ground state has the lowest of a few collinear magnetic orders, which needn't be the real crystal's.", "A method without structure_from relaxed the crystal itself. Its time sums all of its runs on this crystal, with any search of magnetic orders. A method with structure_from starts from that ground state, whose runs its time leaves out, and so does one with relaxed_again_from, which then relaxes the crystal by its own method. Runs on elements and free atoms, which many crystals share, are mostly left out too. Machines differ, so like runs' times can differ severalfold. K-points are counted before symmetry."], "notes_on_several_methods": [{"methods": ["LDA, among collinear orders", "BLYP, among collinear orders", "PBE, among collinear orders", "PBEsol, among collinear orders", "revPBE, among collinear orders", "RPBE, among collinear orders", "r²SCAN+rVV10, among collinear orders", "r²SCAN, among collinear orders"], "note": "The ground state's runs didn't search the filling of the open d or f shell, so a state of lower energy, perhaps with a gap, may have been missed."}], "measured": [{"quantity": "magnetic order", "value": "antiferromagnetic", "conditions": "in a type-II pattern", "source": "quoted by Min et al., arXiv:2406.02408, 2024"}], "calculated": {"the local density approximation": [{"method": "LDA, among collinear orders", "program": "dft", "values": {"magnetic order": "ferromagnetic"}, "volume_above_measured_percent": -12.3, "vCPU_hours": 0.97, "longest_run": "LDA single point (8 atoms, 256 k-points, spin-polarised, light settings): 4.9 min on 4 vCPUs (Intel Xeon)"}], "GGAs": [{"method": "BLYP, among collinear orders", "program": "dft", "qualified_as": {"magnetic order": "undecided"}, "values": {"magnetic order": "ferromagnetic"}, "volume_above_measured_percent": 5.7, "vCPU_hours": 3.7, "longest_run": "BLYP single point (8 atoms, 1,024 k-points, spin-polarised): 6.4 min on 16 vCPUs (Intel Xeon)"}, {"method": "PBE, among collinear orders", "program": "dft", "values": {"magnetic order": "ferromagnetic"}, "volume_above_measured_percent": -2.3, "vCPU_hours": 1.5, "longest_run": "PBE single point (8 atoms, 864 k-points, spin-polarised): 3.1 min on 16 vCPUs (Intel Xeon)"}, {"method": "PBEsol, among collinear orders", "program": "dft", "values": {"magnetic order": "ferromagnetic"}, "volume_above_measured_percent": -8.6, "vCPU_hours": 3.1, "longest_run": "PBEsol single point (8 atoms, 256 k-points, spin-polarised, light settings): 9.9 min on 4 vCPUs (Intel Xeon)"}, {"method": "revPBE, among collinear orders", "program": "dft", "qualified_as": {"magnetic order": "undecided"}, "values": {"magnetic order": "ferromagnetic"}, "volume_above_measured_percent": 1.5, "vCPU_hours": 1.2, "longest_run": "revPBE single point (8 atoms, 256 k-points, spin-polarised, light settings): 3.1 min on 4 vCPUs (Intel Xeon)"}, {"method": "RPBE, among collinear orders", "program": "dft", "qualified_as": {"magnetic order": "undecided"}, "values": {"magnetic order": "ferromagnetic"}, "volume_above_measured_percent": 2.9, "vCPU_hours": 0.84, "longest_run": "RPBE single point (4 atoms, 512 k-points, spin-polarised, light settings): 1.8 min on 4 vCPUs (Intel Xeon)"}], "meta-GGAs": [{"method": "r²SCAN+rVV10, among collinear orders", "program": "dft", "qualified_as": {"magnetic order": "undecided"}, "values": {"magnetic order": "antiferromagnetic"}, "volume_above_measured_percent": -6.1, "vCPU_hours": 11, "longest_run": "r²SCAN+rVV10 single point (4 atoms, 2,048 k-points, spin-polarised): 6.8 min on 16 vCPUs (AMD EPYC)"}, {"method": "r²SCAN, among collinear orders", "program": "dft", "values": {"magnetic order": "antiferromagnetic"}, "volume_above_measured_percent": -3.8, "vCPU_hours": 3.6, "longest_run": "r²SCAN single point (4 atoms, 512 k-points, spin-polarised, light settings): 5.8 min on 4 vCPUs (Intel Xeon)"}], "functionals with a Hubbard U": [{"method": "LDA+U, among collinear orders", "program": "dft", "qualified_as": {"magnetic order": "undecided"}, "values": {"magnetic order": "ferromagnetic"}, "volume_above_measured_percent": -7.1, "vCPU_hours": 1.1, "longest_run": "LDA+U relaxation (2 atoms, 12×12×12 k-mesh, spin-polarised, 7 steps): 2.0 min on 4 vCPUs (Intel Xeon)"}, {"method": "PBE+U, among collinear orders", "program": "dft", "qualified_as": {"magnetic order": "undecided"}, "values": {"magnetic order": "ferromagnetic"}, "volume_above_measured_percent": 3.4, "vCPU_hours": 0.11, "longest_run": "PBE+U relaxation (2 atoms, 12×12×12 k-mesh, spin-polarised, 7 steps): 25 s on 4 vCPUs (AMD EPYC)"}, {"method": "PBEsol+U, among collinear orders", "program": "dft", "qualified_as": {"magnetic order": "undecided"}, "values": {"magnetic order": "ferromagnetic"}, "volume_above_measured_percent": -3.1, "vCPU_hours": 0.43, "longest_run": "PBEsol+U single point (8 atoms, 216 k-points, spin-polarised): 1.9 min on 4 vCPUs (Intel Xeon)"}, {"method": "r²SCAN+U, among collinear orders", "program": "dft", "qualified_as": {"magnetic order": "undecided"}, "values": {"magnetic order": "ferromagnetic"}, "volume_above_measured_percent": 1.6, "vCPU_hours": 0.5, "longest_run": "r²SCAN+U relaxation (2 atoms, 12×12×12 k-mesh, spin-polarised, 7 steps): 82 s on 4 vCPUs (Intel Xeon)"}], "hybrid functionals": [{"method": "B3LYP, among a few collinear orders from r²SCAN's search", "program": "dft", "qualified_as": {"magnetic order": "undecided"}, "values": {"magnetic order": "antiferromagnetic"}, "volume_above_measured_percent": 8.6, "vCPU_hours": 39, "longest_run": "B3LYP relaxation (8 atoms, 128 k-points, spin-polarised, 5 steps): 25 min on 32 vCPUs (Intel Xeon)"}, {"method": "HSE06, among a few collinear orders from r²SCAN's search", "program": "dft", "qualified_as": {"magnetic order": "undecided"}, "values": {"magnetic order": "antiferromagnetic"}, "volume_above_measured_percent": 3.6, "vCPU_hours": 48, "longest_run": "HSE06 relaxation (8 atoms, 128 k-points, spin-polarised, 5 steps): 30 min on 32 vCPUs (Intel Xeon)"}, {"method": "HSEsol, among a few collinear orders from r²SCAN's search", "program": "dft", "qualified_as": {"magnetic order": "undecided"}, "values": {"magnetic order": "antiferromagnetic"}, "volume_above_measured_percent": -0.6, "vCPU_hours": 29, "longest_run": "HSEsol relaxation (8 atoms, 128 k-points, spin-polarised, 4 steps): 11 min on 32 vCPUs (Intel Xeon)"}, {"method": "PBE0, among a few collinear orders from r²SCAN's search", "program": "dft", "qualified_as": {"magnetic order": "undecided"}, "values": {"magnetic order": "antiferromagnetic"}, "volume_above_measured_percent": 3.6, "vCPU_hours": 50, "longest_run": "PBE0 relaxation (8 atoms, 128 k-points, spin-polarised, 5 steps): 39 min on 32 vCPUs (Intel Xeon)"}, {"method": "r²SCAN0, among a few collinear orders from r²SCAN's search", "program": "dft", "qualified_as": {"magnetic order": "undecided"}, "values": {"magnetic order": "antiferromagnetic"}, "volume_above_measured_percent": 2.8, "vCPU_hours": 35, "longest_run": "r²SCAN0 relaxation (8 atoms, 128 k-points, spin-polarised, 5 steps): 23 min on 32 vCPUs (Intel Xeon)"}, {"method": "r²SCANh, among a few collinear orders from r²SCAN's search", "program": "dft", "qualified_as": {"magnetic order": "undecided"}, "values": {"magnetic order": "ferrimagnetic"}, "volume_above_measured_percent": -0.5, "vCPU_hours": 39, "longest_run": "r²SCANh relaxation (8 atoms, 128 k-points, spin-polarised, 4 steps): 30 min on 32 vCPUs (Intel Xeon)", "notes_on_the_results": {"notes": ["Its ground state is ferrimagnetic by opposed spins, unequal in size or number, on sites that are all alike in the starting structure."]}}]}}